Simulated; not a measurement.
{"formula": "Mn5Si3O12", "space_group": "Ia-3d", "property": "cell", "units": {"volume": "Å³ per atom", "a": "Å"}, "notes": ["The measured volume is a single paper's, mostly at room temperature, and other papers' can differ from it by 1 or 2%.", "A calculated cell leaves out zero-point and thermal expansion, unless its method names them.", "The starting structure is a measured one from the Crystallography Open Database, with 80 atoms in the primitive cell.", "The ground states with a U are in r²SCAN+U (U = 1.7 eV on Mn) and PBE+U (U = 3.9 eV on Mn).", "Each ground state has the lowest of a few collinear magnetic orders, which needn't be the real crystal's.", "A method without structure_from relaxed the crystal itself. Its time sums all of its runs on this crystal, with any search of magnetic orders. A method with structure_from starts from that ground state, whose runs its time leaves out, and so does one with relaxed_again_from, which then relaxes the crystal by its own method. Runs on elements and free atoms, which many crystals share, are mostly left out too. Machines differ, so like runs' times can differ severalfold. K-points are counted before symmetry."], "notes_on_several_methods": [{"methods": ["AM05", "rev-vdW-DF2", "vdW-DF-cx", "vdW-DF3-opt2"], "note": "The ground state's runs didn't search the filling of the open d or f shell, so a state of lower energy, perhaps with a gap, may have been missed."}], "caution": "Some of these results are doubtful; see the notes after them.", "measured": [{"quantity": "volume", "value": 10.27, "conditions": "at 298 K", "source": "Arlt et al., Physics and Chemistry of Minerals, 1998; COD 9006585"}, {"quantity": "a", "value": 11.801, "conditions": "at 298 K", "source": "Arlt et al., Physics and Chemistry of Minerals, 1998; COD 9006585"}], "calculated": {"the local density approximation": [{"method": "LDA", "program": "our DFT code", "values": {"volume": 9.83}, "minus_measured": {"volume": -0.44}, "volume_above_measured_percent": -4.3, "magnetic_order": "ferrimagnetic", "vCPU_hours": 36, "longest_run": "Our DFT code, LDA relaxation (80 atoms, 4×4×4 k-mesh, spin-polarised, 15 steps): 15 min on 16 vCPUs (AMD EPYC)", "notes_on_the_results": {"notes": ["Its relaxed structure has space group C2/c, to within 0.1 Å."]}}], "GGAs": [{"method": "AM05", "program": "VASP 6.6.1", "values": {"volume": 10.21, "a": 11.777}, "minus_measured": {"volume": -0.06, "a": -0.024}, "volume_above_measured_percent": -0.6, "magnetic_order": "ferrimagnetic, undecided"}, {"method": "BLYP", "program": "our DFT code", "values": {"volume": 10.95}, "minus_measured": {"volume": 0.68}, "volume_above_measured_percent": 6.6, "magnetic_order": "antiferromagnetic", "vCPU_hours": 33, "longest_run": "Our DFT code, BLYP relaxation (80 atoms, 4×4×4 k-mesh, spin-polarised, 12 steps): 8.8 min on 16 vCPUs (Intel Xeon)", "notes_on_the_results": {"notes": ["Its relaxed structure has space group Iba2."]}}, {"method": "PBE", "program": "our DFT code", "values": {"volume": 10.63}, "minus_measured": {"volume": 0.36}, "volume_above_measured_percent": 3.5, "magnetic_order": "antiferromagnetic", "vCPU_hours": 33, "longest_run": "Our DFT code, PBE relaxation (80 atoms, 4×4×4 k-mesh, spin-polarised, 13 steps): 13 min on 16 vCPUs (Intel Xeon)", "notes_on_the_results": {"notes": ["Its relaxed structure has space group I4_1/acd, to within 0.1 Å."]}}, {"method": "PBEsol", "program": "our DFT code", "values": {"volume": 10.18}, "minus_measured": {"volume": -0.09}, "volume_above_measured_percent": -0.9, "magnetic_order": "antiferromagnetic, undecided", "vCPU_hours": 30, "longest_run": "Our DFT code, PBEsol single point (80 atoms, 3×3×3 k-mesh, spin-polarised, light settings): 8.2 min on 16 vCPUs (Intel Xeon)"}, {"method": "revPBE", "program": "our DFT code", "values": {"volume": 10.91}, "minus_measured": {"volume": 0.64}, "volume_above_measured_percent": 6.2, "magnetic_order": "ferrimagnetic, undecided", "vCPU_hours": 31, "longest_run": "Our DFT code, revPBE relaxation (80 atoms, 4×4×4 k-mesh, spin-polarised, 13 steps): 11 min on 16 vCPUs (Intel Xeon)"}, {"method": "RPBE", "program": "our DFT code", "values": {"volume": 11.0}, "minus_measured": {"volume": 0.73}, "volume_above_measured_percent": 7.1, "magnetic_order": "ferrimagnetic, undecided", "vCPU_hours": 34, "longest_run": "Our DFT code, RPBE relaxation (80 atoms, 4×4×4 k-mesh, spin-polarised, 13 steps): 15 min on 16 vCPUs (Intel Xeon)"}, {"method": "PBEsol, at 300 K with vibrations, on the crystal relaxed again in that", "program": "Our DFT code; the learned potential PET-OMat", "relaxed_again_from": "r²SCAN+U", "calculation": "quasi-harmonic phonons", "magnetic_order_of_its_ground_state": "ferromagnetic, undecided", "notes": ["Learned potentials only chose its wavevectors and screened its stability."], "values": {"volume": 10.38}, "details": {"volume": "and 10.23 without them"}, "minus_measured": {"volume": 0.11}, "vCPU_hours": 1963, "longest_run": "Our DFT code, PBEsol single point (160 atoms, 32 k-points, spin-polarised): 64 min on 32 vCPUs (Intel Xeon)"}], "GGAs with dispersion forces": [{"method": "BEEF-vdW", "program": "VASP 6.6.1", "values": {"volume": 10.73}, "minus_measured": {"volume": 0.46}, "volume_above_measured_percent": 4.4, "magnetic_order": "ferrimagnetic, undecided"}, {"method": "PBE+D3", "program": "our DFT code", "caution": "Some of these results are doubtful; see the notes after them.", "values": {"volume": 10.35}, "minus_measured": {"volume": 0.08}, "volume_above_measured_percent": 0.8, "magnetic_order": "antiferromagnetic, undecided", "vCPU_hours": 31, "longest_run": "Our DFT code, PBE+D3 relaxation (80 atoms, 4×4×4 k-mesh, spin-polarised, 12 steps): 7.3 min on 16 vCPUs (AMD EPYC)"}, {"method": "rev-vdW-DF2", "program": "VASP 6.6.1", "values": {"volume": 10.33, "a": 11.825}, "minus_measured": {"volume": 0.06, "a": 0.024}, "volume_above_measured_percent": 0.6, "magnetic_order": "ferrimagnetic, undecided"}, {"method": "revPBE+D3", "program": "our DFT code", "caution": "Some of these results are doubtful; see the notes after them.", "values": {"volume": 10.36}, "minus_measured": {"volume": 0.09}, "volume_above_measured_percent": 0.9, "magnetic_order": "antiferromagnetic, undecided", "vCPU_hours": 32, "longest_run": "Our DFT code, revPBE+D3 single point with band energies (80 atoms, 4×4×4 k-mesh, bands at 40 k-points, spin-polarised): 8.3 min on 16 vCPUs (Intel Xeon)"}, {"method": "rVV10", "program": "VASP 6.6.1", "values": {"volume": 10.64}, "minus_measured": {"volume": 0.37}, "volume_above_measured_percent": 3.6, "magnetic_order": "ferrimagnetic, undecided"}, {"method": "vdW-DF-cx", "program": "VASP 6.6.1", "values": {"volume": 10.23, "a": 11.786}, "minus_measured": {"volume": -0.04, "a": -0.015}, "volume_above_measured_percent": -0.4, "magnetic_order": "ferrimagnetic, undecided"}, {"method": "vdW-DF2", "program": "VASP 6.6.1", "values": {"volume": 11.07}, "minus_measured": {"volume": 0.8}, "volume_above_measured_percent": 7.8, "magnetic_order": "ferrimagnetic, undecided"}, {"method": "vdW-DF3-opt2", "program": "VASP 6.6.1", "values": {"volume": 10.28, "a": 11.804}, "minus_measured": {"volume": 0.01, "a": 0.003}, "volume_above_measured_percent": 0.1, "magnetic_order": "ferrimagnetic, undecided"}], "meta-GGAs": [{"method": "LAK", "program": "VASP 6.6.1", "values": {"volume": 10.53}, "minus_measured": {"volume": 0.26}, "volume_above_measured_percent": 2.5, "magnetic_order": "ferromagnetic, undecided"}, {"method": "r²SCAN", "program": "our DFT code", "values": {"volume": 10.32}, "minus_measured": {"volume": 0.05}, "volume_above_measured_percent": 0.5, "magnetic_order": "ferromagnetic, undecided", "vCPU_hours": 69, "longest_run": "Our DFT code, r²SCAN single point (80 atoms, 3×3×3 k-mesh, spin-polarised, light settings): 13 min on 16 vCPUs (AMD EPYC)"}, {"method": "r²SCAN+D3", "program": "our DFT code", "caution": "Some of these results are doubtful; see the notes after them.", "values": {"volume": 10.19}, "minus_measured": {"volume": -0.08}, "volume_above_measured_percent": -0.8, "magnetic_order": "ferrimagnetic", "vCPU_hours": 65, "longest_run": "Our DFT code, r²SCAN+D3 relaxation (160 atoms, 16 k-points, spin-polarised, 11 steps): 25 min on 16 vCPUs (AMD EPYC)"}, {"method": "r²SCAN+D4", "program": "our DFT code", "values": {"volume": 10.21}, "minus_measured": {"volume": -0.06}, "volume_above_measured_percent": -0.6, "magnetic_order": "ferromagnetic, undecided", "vCPU_hours": 66, "longest_run": "Our DFT code, r²SCAN+D4 relaxation (160 atoms, 16 k-points, spin-polarised, 12 steps): 20 min on 16 vCPUs (AMD EPYC)"}, {"method": "r²SCAN+rVV10", "program": "our DFT code", "values": {"volume": 10.19}, "minus_measured": {"volume": -0.08}, "volume_above_measured_percent": -0.8, "magnetic_order": "ferromagnetic, undecided", "vCPU_hours": 56, "longest_run": "Our DFT code, r²SCAN+rVV10 relaxation (160 atoms, 16 k-points, spin-polarised, 12 steps): 19 min on 16 vCPUs (AMD EPYC)"}, {"method": "SCAN", "program": "VASP 6.6.1", "values": {"volume": 10.25}, "minus_measured": {"volume": -0.02}, "volume_above_measured_percent": -0.2, "magnetic_order": "ferrimagnetic, undecided"}], "functionals with a Hubbard U": [{"method": "PBE+U", "program": "our DFT code", "values": {"volume": 10.8}, "minus_measured": {"volume": 0.53}, "volume_above_measured_percent": 5.1, "magnetic_order": "antiferromagnetic", "vCPU_hours": 20, "longest_run": "Our DFT code, PBE+U search for the lowest filling of the orbitals (80 atoms, 2×2×2 k-mesh, spin-polarised, light settings): 9.7 min on 32 vCPUs (AMD EPYC)"}, {"method": "r²SCAN+U", "program": "our DFT code", "values": {"volume": 10.37}, "minus_measured": {"volume": 0.1}, "volume_above_measured_percent": 1.0, "magnetic_order": "ferromagnetic, undecided", "vCPU_hours": 26, "longest_run": "Our DFT code, r²SCAN+U search for the lowest filling of the orbitals (80 atoms, 2×2×2 k-mesh, spin-polarised, light settings): 19 min on 32 vCPUs (Intel Xeon)"}, {"method": "r²SCAN+U, at 300 K with vibrations", "program": "Our DFT code; the learned potential PET-OMat", "structure_from": "r²SCAN+U", "calculation": "quasi-harmonic phonons", "magnetic_order_of_its_ground_state": "ferromagnetic, undecided", "notes": ["Learned potentials only chose its wavevectors and screened its stability."], "values": {"volume": 10.51}, "details": {"volume": "and 10.37 without them"}, "minus_measured": {"volume": 0.24}, "vCPU_hours": 248, "longest_run": "Our DFT code, r²SCAN+U single point (160 atoms, 18 k-points, spin-polarised): 21 min on 16 vCPUs (Intel Xeon)"}], "hybrid functionals": [{"method": "B3LYP", "program": "our DFT code", "values": {"volume": 10.62}, "minus_measured": {"volume": 0.35}, "volume_above_measured_percent": 3.4, "magnetic_order": "ferromagnetic, undecided", "vCPU_hours": 105, "longest_run": "Our DFT code, B3LYP single point (80 atoms, 8 k-points, spin-polarised): 20 min on 32 vCPUs (AMD EPYC)"}, {"method": "HSE06", "program": "our DFT code", "values": {"volume": 10.35}, "minus_measured": {"volume": 0.08}, "volume_above_measured_percent": 0.7, "magnetic_order": "ferromagnetic, undecided", "vCPU_hours": 106, "longest_run": "Our DFT code, HSE06 single point (80 atoms, 8 k-points, spin-polarised): 31 min on 32 vCPUs (AMD EPYC)"}, {"method": "HSE06+D3", "program": "our DFT code", "caution": "Some of these results are doubtful; see the notes after them.", "values": {"volume": 10.09}, "minus_measured": {"volume": -0.18}, "volume_above_measured_percent": -1.8, "magnetic_order": "ferromagnetic, undecided", "vCPU_hours": 70, "longest_run": "Our DFT code, HSE06+D3 single point (80 atoms, 4 k-points, spin-polarised): 16 min on 32 vCPUs (Intel Xeon)"}, {"method": "HSEsol", "program": "our DFT code", "values": {"volume": 10.08}, "minus_measured": {"volume": -0.19}, "volume_above_measured_percent": -1.9, "magnetic_order": "ferromagnetic, undecided", "vCPU_hours": 226, "longest_run": "Our DFT code, HSEsol relaxation (80 atoms, 8 k-points, spin-polarised, 6 steps): 1.8 h on 32 vCPUs (Intel Xeon)"}, {"method": "PBE0", "program": "our DFT code", "values": {"volume": 10.34}, "minus_measured": {"volume": 0.07}, "volume_above_measured_percent": 0.6, "magnetic_order": "ferromagnetic, undecided", "vCPU_hours": 108, "longest_run": "Our DFT code, PBE0 single point (80 atoms, 8 k-points, spin-polarised): 25 min on 32 vCPUs (Intel Xeon)"}, {"method": "r²SCAN0", "program": "our DFT code", "values": {"volume": 10.16}, "minus_measured": {"volume": -0.11}, "volume_above_measured_percent": -1.1, "magnetic_order": "ferromagnetic, undecided", "vCPU_hours": 119, "longest_run": "Our DFT code, r²SCAN0 relaxation (80 atoms, 8 k-points, spin-polarised, 8 steps): 32 min on 32 vCPUs (Intel Xeon)"}, {"method": "r²SCANh", "program": "our DFT code", "values": {"volume": 10.25}, "minus_measured": {"volume": -0.02}, "volume_above_measured_percent": -0.2, "magnetic_order": "ferromagnetic, undecided", "vCPU_hours": 117, "longest_run": "Our DFT code, r²SCANh single point (80 atoms, 8 k-points, spin-polarised): 39 min on 32 vCPUs (Intel Xeon)"}]}, "without_a_value": [{"methods": ["optB86b-vdW in VASP", "optB88-vdW in VASP", "revTPSS in VASP"], "why": "It gave no result. It was stopped before it finished."}, {"methods": ["OFR2 in VASP"], "why": "Our set-up doesn't run it."}, {"methods": ["AFQMC on the volume"], "why": "Our set-up doesn't run it: As it's set up here, AFQMC walks closed shells at one k-point, so it takes only an insulator without moments, and this crystal isn't one."}], "notes_on_the_results": {"notes_on_several_methods": [{"methods": ["PBEsol", "PBEsol, at 300 K with vibrations, on the crystal relaxed again in that", "PBE+D3", "revPBE+D3", "r²SCAN+D3", "r²SCAN+D4", "r²SCAN+rVV10", "PBE+U", "r²SCAN+U", "r²SCAN+U, at 300 K with vibrations", "HSE06+D3"], "note": "Its relaxed structure has space group I4_1/a."}, {"methods": ["revPBE", "RPBE", "BEEF-vdW", "rVV10", "vdW-DF2", "LAK", "SCAN"], "note": "Its relaxed structure has space group I4_1/acd."}, {"methods": ["PBE+D3", "revPBE+D3", "r²SCAN+D3", "HSE06+D3"], "note": "D3's coefficients change steeply with this crystal's size, which may have given it a false cell, energy, modulus or magnetic order."}, {"methods": ["r²SCAN in our DFT code", "B3LYP", "HSE06", "HSEsol", "PBE0", "r²SCAN0", "r²SCANh"], "note": "Its relaxed structure has space group C2/c."}]}}